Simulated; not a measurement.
{"formula": "KTaO3", "space_group": "Pm-3m", "property": "heat capacity and entropy", "units": {"heat capacity": "J/(K·mol of atoms)"}, "notes": ["A measured heat capacity is at constant pressure, and so tends to lie above one at constant volume. It also includes any share of the spins and of the conduction electrons.", "The starting structure is a measured one from the Crystallography Open Database, with 5 atoms in the primitive cell.", "A method without structure_from relaxed the crystal itself. Its time sums all of its runs on this crystal, with any search of magnetic orders. A method with structure_from starts from that ground state, whose runs its time leaves out, and so does one with relaxed_again_from, which then relaxes the crystal by its own method. Runs on elements and free atoms, which many crystals share, are mostly left out too. Machines differ, so like runs' times can differ severalfold. K-points are counted before symmetry."], "measured": [{"quantity": "heat capacity", "value": 20.1, "conditions": "at 303 K, by differential scanning calorimetry", "source": "Wang et al., Journal of Applied Physics, 2008"}], "calculated": {"learned potentials": [{"method": "PET-OMAD, harmonic, at constant volume, on a structure that the potential relaxed and DFT didn't, at 298 K", "program": "the learned potential PET-OMAD", "relaxed_again_from": "r²SCAN", "calculation": "harmonic phonons in a learned potential", "values": {"heat capacity": 20.3}, "minus_measured": {"heat capacity": 0.2}, "vCPU_hours": 0.024, "longest_run": "phonopy, phonon spectrum and thermal properties from given force constants (5 atoms): 2 s on 4 vCPUs (AMD EPYC)"}, {"method": "PET-OMat, harmonic, at constant volume, on a structure that the potential relaxed and DFT didn't, at 298 K", "program": "the learned potential PET-OMat", "relaxed_again_from": "r²SCAN", "calculation": "harmonic phonons in a learned potential", "caution": "Some of these results are doubtful; see the notes after them.", "values": {"heat capacity": 20.4}, "minus_measured": {"heat capacity": 0.3}, "vCPU_hours": 0.039, "longest_run": "phonopy, phonon spectrum and thermal properties from given force constants (5 atoms): 2 s on 4 vCPUs (AMD EPYC)", "notes_on_the_results": {"notes": ["The mode of 7 cm⁻¹ at Γ is within the calculation's noise of zero, and so might be imaginary."]}}]}, "without_a_value": [{"methods": ["harmonic phonons in a learned potential (potential: PET-MAD), on r²SCAN"], "why": "It ran, and gave no value of this that we count. Its report says: The following don't count as values, since they need every mode to be real."}]}